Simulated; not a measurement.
{"formula": "Ni2Si", "space_group": "Pnma", "property": "cell", "units": {"volume": "Å³ per atom", "a": "Å", "b": "Å", "c": "Å"}, "notes": ["The measured volume is a single paper's, mostly at room temperature, and other papers' can differ from it by 1 or 2%.", "A calculated cell leaves out zero-point and thermal expansion, unless its method names them.", "The starting structure is a measured one from the Crystallography Open Database, with 12 atoms in the primitive cell.", "A method without structure_from relaxed the crystal itself. Its time sums all of its runs on this crystal, with any search of magnetic orders. A method with structure_from starts from that ground state, whose runs its time leaves out, and so does one with relaxed_again_from, which then relaxes the crystal by its own method. Runs on elements and free atoms, which many crystals share, are mostly left out too. Machines differ, so like runs' times can differ severalfold. K-points are counted before symmetry."], "measured": [{"quantity": "volume", "value": 10.92, "conditions": "at an unlisted temperature", "source": "Toman, Acta Crystallographica 5, 329, 1952; COD 2310985"}, {"quantity": "a", "value": 4.99, "conditions": "at an unlisted temperature", "source": "Toman, Acta Crystallographica 5, 329, 1952; COD 2310985"}, {"quantity": "b", "value": 3.72, "conditions": "at an unlisted temperature", "source": "Toman, Acta Crystallographica 5, 329, 1952; COD 2310985"}, {"quantity": "c", "value": 7.06, "conditions": "at an unlisted temperature", "source": "Toman, Acta Crystallographica 5, 329, 1952; COD 2310985"}], "calculated": {"learned potentials": [{"method": "MACE-MPA-0 (a learned potential that was trained on PBE), at its own relaxed structure and not DFT's", "program": "UPET 0.3.1; MACE 0.3.16; ASE 3.30", "calculation": "a look by learned potentials", "values": {"volume": 10.95}, "minus_measured": {"volume": 0.03}, "vCPU_hours": 0.66, "longest_run": "The learned potentials MACE-MPA-0, PET-MAD, PET-OMat and PET-OMATPES, relaxation in each (31 atoms): 64 s on 4 vCPUs (AMD EPYC)", "time_is_shared_with": ["PET-OMATPES", "PET-OMat"]}, {"method": "PET-OMat (a learned potential that was trained on PBE), at its own relaxed structure and not DFT's", "program": "UPET 0.3.1; MACE 0.3.16; ASE 3.30", "calculation": "a look by learned potentials", "values": {"volume": 10.95}, "minus_measured": {"volume": 0.03}, "vCPU_hours": 0.66, "longest_run": "The learned potentials MACE-MPA-0, PET-MAD, PET-OMat and PET-OMATPES, relaxation in each (31 atoms): 64 s on 4 vCPUs (AMD EPYC)", "time_is_shared_with": ["PET-OMATPES", "MACE-MPA-0"]}, {"method": "PET-OMATPES (a learned potential that was trained on r²SCAN), at its own relaxed structure and not DFT's", "program": "UPET 0.3.1; MACE 0.3.16; ASE 3.30", "calculation": "a look by learned potentials", "values": {"volume": 10.65}, "minus_measured": {"volume": -0.27}, "vCPU_hours": 0.66, "longest_run": "The learned potentials MACE-MPA-0, PET-MAD, PET-OMat and PET-OMATPES, relaxation in each (31 atoms): 64 s on 4 vCPUs (AMD EPYC)", "time_is_shared_with": ["PET-OMat", "MACE-MPA-0"]}], "the local density approximation": [{"method": "LDA", "program": "our DFT code", "values": {"volume": 10.32, "a": 4.872, "b": 3.664, "c": 6.94}, "minus_measured": {"volume": -0.6, "a": -0.118, "b": -0.056, "c": -0.12}, "volume_above_measured_percent": -5.5, "vCPU_hours": 0.27, "longest_run": "Our DFT code, LDA single point (12 atoms, 280 k-points, spin-polarised, light settings): 30 s on 4 vCPUs (AMD EPYC)"}], "GGAs": [{"method": "AM05", "program": "VASP 6.6.1", "values": {"volume": 10.55, "a": 4.89, "b": 3.702, "c": 6.996}, "minus_measured": {"volume": -0.37, "a": -0.1, "b": -0.018, "c": -0.064}, "volume_above_measured_percent": -3.4}, {"method": "BLYP", "program": "our DFT code", "caution": "Some of these results are doubtful; see the notes after them.", "values": {"volume": 11.96, "a": 5.847, "b": 3.549, "c": 6.919}, "minus_measured": {"volume": 1.04, "a": 0.857, "b": -0.171, "c": -0.141}, "volume_above_measured_percent": 9.5, "vCPU_hours": 0.56, "longest_run": "Our DFT code, BLYP single point (12 atoms, 224 k-points, spin-polarised, light settings): 49 s on 4 vCPUs (Intel Xeon)", "notes_on_the_results": {"notes": ["Its relaxation moved far from the starting structure, so its bonding may differ from the real crystal's."]}}, {"method": "PBE", "program": "VASP 6.6.1", "values": {"volume": 11.05, "a": 5.018, "b": 3.735, "c": 7.077}, "minus_measured": {"volume": 0.13, "a": 0.028, "b": 0.015, "c": 0.017}, "volume_above_measured_percent": 1.2}, {"method": "PBE", "program": "our DFT code", "values": {"volume": 11.04, "a": 5.019, "b": 3.733, "c": 7.074}, "minus_measured": {"volume": 0.12, "a": 0.029, "b": 0.013, "c": 0.014}, "volume_above_measured_percent": 1.1, "vCPU_hours": 0.22, "longest_run": "Our DFT code, PBE single point (12 atoms, 240 k-points, spin-polarised, light settings): 31 s on 4 vCPUs (AMD EPYC)"}, {"method": "PBEsol", "program": "our DFT code", "values": {"volume": 10.61, "a": 4.915, "b": 3.7, "c": 7.005}, "minus_measured": {"volume": -0.31, "a": -0.075, "b": -0.02, "c": -0.055}, "volume_above_measured_percent": -2.8, "vCPU_hours": 0.24, "longest_run": "Our DFT code, PBEsol single point (12 atoms, 240 k-points, spin-polarised, light settings): 29 s on 4 vCPUs (AMD EPYC)"}, {"method": "PBEsol", "program": "VASP 6.6.1", "values": {"volume": 10.64, "a": 4.923, "b": 3.703, "c": 7.004}, "minus_measured": {"volume": -0.28, "a": -0.067, "b": -0.017, "c": -0.056}, "volume_above_measured_percent": -2.6}, {"method": "revPBE", "program": "our DFT code", "values": {"volume": 11.23, "a": 5.055, "b": 3.751, "c": 7.109}, "minus_measured": {"volume": 0.31, "a": 0.065, "b": 0.031, "c": 0.049}, "volume_above_measured_percent": 2.8, "vCPU_hours": 0.3, "longest_run": "Our DFT code, revPBE single point (12 atoms, 240 k-points, spin-polarised, light settings): 61 s on 4 vCPUs (Intel Xeon)"}, {"method": "RPBE", "program": "our DFT code", "values": {"volume": 11.31, "a": 5.071, "b": 3.757, "c": 7.121}, "minus_measured": {"volume": 0.39, "a": 0.081, "b": 0.037, "c": 0.061}, "volume_above_measured_percent": 3.5, "vCPU_hours": 0.22, "longest_run": "Our DFT code, RPBE single point (12 atoms, 240 k-points, spin-polarised, light settings): 27 s on 4 vCPUs (Intel Xeon)"}], "GGAs with dispersion forces": [{"method": "BEEF-vdW", "program": "VASP 6.6.1", "values": {"volume": 11.16, "a": 5.036, "b": 3.746, "c": 7.097}, "minus_measured": {"volume": 0.24, "a": 0.046, "b": 0.026, "c": 0.037}, "volume_above_measured_percent": 2.2}, {"method": "optB86b-vdW", "program": "VASP 6.6.1", "values": {"volume": 10.88, "a": 4.993, "b": 3.719, "c": 7.034}, "minus_measured": {"volume": -0.04, "a": 0.003, "b": -0.001, "c": -0.026}, "volume_above_measured_percent": -0.3}, {"method": "optB88-vdW", "program": "VASP 6.6.1", "values": {"volume": 11.12, "a": 5.09, "b": 3.722, "c": 7.042}, "minus_measured": {"volume": 0.2, "a": 0.1, "b": 0.002, "c": -0.018}, "volume_above_measured_percent": 1.8}, {"method": "PBE+D3", "program": "our DFT code", "values": {"volume": 10.63, "a": 4.918, "b": 3.701, "c": 7.008}, "minus_measured": {"volume": -0.29, "a": -0.072, "b": -0.019, "c": -0.052}, "volume_above_measured_percent": -2.7, "vCPU_hours": 0.28, "longest_run": "Our DFT code, PBE+D3 single point (12 atoms, 240 k-points, spin-polarised, light settings): 67 s on 4 vCPUs (Intel Xeon)"}, {"method": "rev-vdW-DF2", "program": "VASP 6.6.1", "values": {"volume": 10.91, "a": 5.004, "b": 3.72, "c": 7.036}, "minus_measured": {"volume": -0.01, "a": 0.014, "b": 0.0, "c": -0.024}, "volume_above_measured_percent": -0.1}, {"method": "revPBE+D3", "program": "our DFT code", "values": {"volume": 10.42, "a": 4.866, "b": 3.686, "c": 6.973}, "minus_measured": {"volume": -0.5, "a": -0.124, "b": -0.034, "c": -0.087}, "volume_above_measured_percent": -4.6, "vCPU_hours": 0.22, "longest_run": "Our DFT code, revPBE+D3 single point (12 atoms, 240 k-points, spin-polarised, light settings): 29 s on 4 vCPUs (AMD EPYC)"}, {"method": "rVV10", "program": "VASP 6.6.1", "values": {"volume": 11.19, "a": 5.039, "b": 3.75, "c": 7.106}, "minus_measured": {"volume": 0.27, "a": 0.049, "b": 0.03, "c": 0.046}, "volume_above_measured_percent": 2.5}, {"method": "vdW-DF-cx", "program": "VASP 6.6.1", "values": {"volume": 10.73, "a": 4.946, "b": 3.711, "c": 7.017}, "minus_measured": {"volume": -0.19, "a": -0.044, "b": -0.009, "c": -0.043}, "volume_above_measured_percent": -1.7}, {"method": "vdW-DF2", "program": "VASP 6.6.1", "caution": "Some of these results are doubtful; see the notes after them.", "values": {"volume": 12.26, "a": 5.928, "b": 3.558, "c": 6.976}, "minus_measured": {"volume": 1.34, "a": 0.938, "b": -0.162, "c": -0.084}, "volume_above_measured_percent": 12.3, "notes_on_the_results": {"notes": ["Its relaxation moved far from the starting structure, so its bonding may differ from the real crystal's."]}}, {"method": "vdW-DF3-opt2", "program": "VASP 6.6.1", "values": {"volume": 10.88, "a": 4.998, "b": 3.716, "c": 7.029}, "minus_measured": {"volume": -0.04, "a": 0.008, "b": -0.004, "c": -0.031}, "volume_above_measured_percent": -0.4}], "meta-GGAs": [{"method": "LAK", "program": "VASP 6.6.1", "values": {"volume": 11.07, "a": 5.039, "b": 3.724, "c": 7.081}, "minus_measured": {"volume": 0.15, "a": 0.049, "b": 0.004, "c": 0.021}, "volume_above_measured_percent": 1.4}, {"method": "MS2", "program": "VASP 6.6.1", "values": {"volume": 10.6, "a": 4.919, "b": 3.691, "c": 7.007}, "minus_measured": {"volume": -0.32, "a": -0.071, "b": -0.029, "c": -0.053}, "volume_above_measured_percent": -2.9}, {"method": "OFR2", "program": "VASP 6.6.1", "values": {"volume": 10.63, "a": 4.939, "b": 3.692, "c": 6.997}, "minus_measured": {"volume": -0.29, "a": -0.051, "b": -0.028, "c": -0.063}, "volume_above_measured_percent": -2.6}, {"method": "revTPSS", "program": "VASP 6.6.1", "values": {"volume": 10.53, "a": 4.879, "b": 3.701, "c": 6.997}, "minus_measured": {"volume": -0.39, "a": -0.111, "b": -0.019, "c": -0.063}, "volume_above_measured_percent": -3.6}, {"method": "r²SCAN", "program": "our DFT code", "values": {"volume": 10.65, "a": 4.935, "b": 3.698, "c": 7.006}, "minus_measured": {"volume": -0.27, "a": -0.055, "b": -0.022, "c": -0.054}, "volume_above_measured_percent": -2.4, "vCPU_hours": 0.43, "longest_run": "Our DFT code, r²SCAN single point (12 atoms, 240 k-points, spin-polarised, light settings): 64 s on 4 vCPUs (AMD EPYC)"}, {"method": "r²SCAN", "program": "VASP 6.6.1", "values": {"volume": 10.65, "a": 4.938, "b": 3.697, "c": 6.997}, "minus_measured": {"volume": -0.27, "a": -0.052, "b": -0.023, "c": -0.063}, "volume_above_measured_percent": -2.5}, {"method": "r²SCAN", "program": "ABINIT 10.8.3", "values": {"volume": 10.7, "a": 4.958, "b": 3.698, "c": 7.002}, "minus_measured": {"volume": -0.22, "a": -0.032, "b": -0.022, "c": -0.058}, "volume_above_measured_percent": -2.0}, {"method": "r²SCAN+D3", "program": "our DFT code", "values": {"volume": 10.47, "a": 4.891, "b": 3.684, "c": 6.976}, "minus_measured": {"volume": -0.45, "a": -0.099, "b": -0.036, "c": -0.084}, "volume_above_measured_percent": -4.1, "vCPU_hours": 0.51, "longest_run": "Our DFT code, r²SCAN+D3 single point (12 atoms, 240 k-points, spin-polarised, light settings): 67 s on 4 vCPUs (AMD EPYC)"}, {"method": "r²SCAN+D4", "program": "our DFT code", "values": {"volume": 10.54, "a": 4.908, "b": 3.689, "c": 6.988}, "minus_measured": {"volume": -0.38, "a": -0.082, "b": -0.031, "c": -0.072}, "volume_above_measured_percent": -3.5, "vCPU_hours": 0.32, "longest_run": "Our DFT code, r²SCAN+D4 single point (12 atoms, 240 k-points, spin-polarised, light settings): 60 s on 4 vCPUs (AMD EPYC)"}, {"method": "r²SCAN+rVV10", "program": "our DFT code", "values": {"volume": 10.57, "a": 4.912, "b": 3.692, "c": 6.993}, "minus_measured": {"volume": -0.35, "a": -0.078, "b": -0.028, "c": -0.067}, "volume_above_measured_percent": -3.2, "vCPU_hours": 0.54, "longest_run": "Our DFT code, r²SCAN+rVV10 single point (12 atoms, 72 k-points, spin-polarised): 42 s on 4 vCPUs (AMD EPYC)"}, {"method": "r²SCAN-L", "program": "VASP 6.6.1", "values": {"volume": 10.89, "a": 5.013, "b": 3.709, "c": 7.031}, "minus_measured": {"volume": -0.03, "a": 0.023, "b": -0.011, "c": -0.029}, "volume_above_measured_percent": -0.2}], "hybrid functionals": [{"method": "B3LYP", "program": "our DFT code", "values": {"volume": 11.29, "a": 5.384, "b": 3.63, "c": 6.931}, "minus_measured": {"volume": 0.37, "a": 0.394, "b": -0.09, "c": -0.129}, "volume_above_measured_percent": 3.4, "vCPU_hours": 8.5, "longest_run": "Our DFT code, B3LYP relaxation (12 atoms, 108 k-points, 7 steps): 13 min on 16 vCPUs (AMD EPYC)"}, {"method": "HSE06", "program": "our DFT code", "values": {"volume": 10.71, "a": 5.1, "b": 3.638, "c": 6.925}, "minus_measured": {"volume": -0.21, "a": 0.11, "b": -0.082, "c": -0.135}, "volume_above_measured_percent": -1.9, "vCPU_hours": 4.4, "longest_run": "Our DFT code, HSE06 single point (12 atoms, 108 k-points, spin-polarised): 7.0 min on 16 vCPUs (AMD EPYC)"}, {"method": "HSE06+D3", "program": "our DFT code", "values": {"volume": 10.22, "a": 4.945, "b": 3.611, "c": 6.866}, "minus_measured": {"volume": -0.7, "a": -0.045, "b": -0.109, "c": -0.194}, "volume_above_measured_percent": -6.4, "vCPU_hours": 3.4, "longest_run": "Our DFT code, HSE06+D3 relaxation (12 atoms, 108 k-points, 9 steps): 5.4 min on 16 vCPUs (AMD EPYC)"}, {"method": "HSEsol", "program": "our DFT code", "values": {"volume": 10.41, "a": 5.015, "b": 3.619, "c": 6.886}, "minus_measured": {"volume": -0.51, "a": 0.025, "b": -0.101, "c": -0.174}, "volume_above_measured_percent": -4.6, "vCPU_hours": 3.7, "longest_run": "Our DFT code, HSEsol single point (12 atoms, 108 k-points, spin-polarised): 4.5 min on 16 vCPUs (Intel Xeon)"}, {"method": "PBE0", "program": "our DFT code", "values": {"volume": 10.69, "a": 5.1, "b": 3.634, "c": 6.919}, "minus_measured": {"volume": -0.23, "a": 0.11, "b": -0.086, "c": -0.141}, "volume_above_measured_percent": -2.1, "vCPU_hours": 6.2, "longest_run": "Our DFT code, PBE0 relaxation (12 atoms, 108 k-points, 9 steps): 12 min on 16 vCPUs (Intel Xeon)"}, {"method": "r²SCAN0", "program": "our DFT code", "values": {"volume": 10.44, "a": 5.041, "b": 3.616, "c": 6.876}, "minus_measured": {"volume": -0.48, "a": 0.051, "b": -0.104, "c": -0.184}, "volume_above_measured_percent": -4.4, "vCPU_hours": 5.9, "longest_run": "Our DFT code, r²SCAN0 single point (12 atoms, 108 k-points, spin-polarised): 7.2 min on 16 vCPUs (Intel Xeon)"}, {"method": "r²SCANh", "program": "our DFT code", "values": {"volume": 10.58, "a": 5.012, "b": 3.65, "c": 6.94}, "minus_measured": {"volume": -0.34, "a": 0.022, "b": -0.07, "c": -0.12}, "volume_above_measured_percent": -3.1, "vCPU_hours": 3.6, "longest_run": "Our DFT code, r²SCANh relaxation (12 atoms, 108 k-points, 10 steps): 7.3 min on 16 vCPUs (AMD EPYC)"}]}, "without_a_value": [{"methods": ["PBE+U in our DFT code"], "why": "Our set-up doesn't run it: PBE+U's Hubbard U and elements' energies were fitted to oxides, and don't hold in an alloy."}, {"methods": ["SCAN in VASP"], "why": "Our set-up doesn't run it."}]}